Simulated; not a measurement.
{"formula": "Al", "space_group": "Fm-3m", "property": "Sommerfeld coefficient", "units": {"Sommerfeld coefficient": "mJ/(mol K²)"}, "notes": ["A measured coefficient includes the enhancement of the electrons' mass by phonons and by spin fluctuations.", "The measured volume is a single paper's, mostly at room temperature, and other papers' can differ from it by 1 or 2%.", "A value from a ground state's bands leaves out spin–orbit coupling.", "The starting structure is a measured one from the Crystallography Open Database, with 1 atom in the primitive cell.", "A method without structure_from relaxed the crystal itself. Its time sums all of its runs on this crystal, with any search of magnetic orders. A method with structure_from starts from that ground state, whose runs its time leaves out, and so does one with relaxed_again_from, which then relaxes the crystal by its own method. Runs on elements and free atoms, which many crystals share, are mostly left out too. Machines differ, so like runs' times can differ severalfold. K-points are counted before symmetry."], "measured": [{"quantity": "Sommerfeld coefficient", "value": 1.35, "conditions": "from the low-temperature heat capacity", "source": "quoted by Khuntia et al., arXiv:1809.08096, 2018"}], "calculated": {"the local density approximation": [{"method": "LDA's bands alone, averaged over about 0.1 eV", "program": "our DFT code", "values": {"Sommerfeld coefficient": 0.929}, "minus_measured": {"Sommerfeld coefficient": -0.421}, "volume_above_measured_percent": -4.9, "vCPU_hours": 0.0067, "longest_run": "Our DFT code, LDA relaxation (1 atom, 18×18×18 k-mesh, 4 steps): 2 s on 4 vCPUs (AMD EPYC)"}], "GGAs": [{"method": "AM05's bands alone, averaged over about 0.1 eV", "program": "VASP 6.6.1", "values": {"Sommerfeld coefficient": 0.965}, "minus_measured": {"Sommerfeld coefficient": -0.385}, "volume_above_measured_percent": -3.1}, {"method": "BLYP's bands alone, averaged over about 0.1 eV", "program": "our DFT code", "values": {"Sommerfeld coefficient": 0.988}, "minus_measured": {"Sommerfeld coefficient": -0.362}, "volume_above_measured_percent": 4.8, "vCPU_hours": 0.0078, "longest_run": "Our DFT code, BLYP relaxation (1 atom, 18×18×18 k-mesh, 5 steps): 2 s on 4 vCPUs (AMD EPYC)"}, {"method": "PBE's bands alone, averaged over about 0.1 eV", "program": "our DFT code", "values": {"Sommerfeld coefficient": 0.949}, "minus_measured": {"Sommerfeld coefficient": -0.401}, "volume_above_measured_percent": -0.7, "vCPU_hours": 0.011, "longest_run": "Our DFT code, PBE relaxation (1 atom, 23×23×23 k-mesh, 4 steps): 5 s on 4 vCPUs (AMD EPYC)"}, {"method": "PBEsol's bands alone, averaged over about 0.1 eV", "program": "our DFT code", "values": {"Sommerfeld coefficient": 0.941}, "minus_measured": {"Sommerfeld coefficient": -0.409}, "volume_above_measured_percent": -2.6, "vCPU_hours": 0.0056, "longest_run": "Our DFT code, PBEsol relaxation (1 atom, 23×23×23 k-mesh, 3 steps): 2 s on 4 vCPUs (AMD EPYC)"}, {"method": "revPBE's bands alone, averaged over about 0.1 eV", "program": "our DFT code", "values": {"Sommerfeld coefficient": 0.956}, "minus_measured": {"Sommerfeld coefficient": -0.394}, "volume_above_measured_percent": 0.7, "vCPU_hours": 0.0078, "longest_run": "Our DFT code, revPBE relaxation (1 atom, 18×18×18 k-mesh, 4 steps): 2 s on 4 vCPUs (AMD EPYC)"}, {"method": "RPBE's bands alone, averaged over about 0.1 eV", "program": "our DFT code", "values": {"Sommerfeld coefficient": 0.958}, "minus_measured": {"Sommerfeld coefficient": -0.392}, "volume_above_measured_percent": 1.1, "vCPU_hours": 0.0078, "longest_run": "Our DFT code, RPBE relaxation (1 atom, 18×18×18 k-mesh, 4 steps): 2 s on 4 vCPUs (AMD EPYC)"}], "GGAs with dispersion forces": [{"method": "BEEF-vdW's bands alone, averaged over about 0.1 eV", "program": "VASP 6.6.1", "values": {"Sommerfeld coefficient": 0.962}, "minus_measured": {"Sommerfeld coefficient": -0.388}, "volume_above_measured_percent": -2.1}, {"method": "optB86b-vdW's bands alone, averaged over about 0.1 eV", "program": "VASP 6.6.1", "values": {"Sommerfeld coefficient": 0.924}, "minus_measured": {"Sommerfeld coefficient": -0.426}, "volume_above_measured_percent": -1.2}, {"method": "optB88-vdW's bands alone, averaged over about 0.1 eV", "program": "VASP 6.6.1", "values": {"Sommerfeld coefficient": 0.935}, "minus_measured": {"Sommerfeld coefficient": -0.415}, "volume_above_measured_percent": 0.3}, {"method": "PBE+D3's bands alone, averaged over about 0.1 eV", "program": "our DFT code", "values": {"Sommerfeld coefficient": 0.927}, "minus_measured": {"Sommerfeld coefficient": -0.423}, "volume_above_measured_percent": -5.0, "vCPU_hours": 0.011, "longest_run": "Our DFT code, PBE+D3 relaxation (1 atom, 24×24×24 k-mesh, 3 steps): 4 s on 4 vCPUs (AMD EPYC)"}, {"method": "rev-vdW-DF2's bands alone, averaged over about 0.1 eV", "program": "VASP 6.6.1", "values": {"Sommerfeld coefficient": 0.929}, "minus_measured": {"Sommerfeld coefficient": -0.421}, "volume_above_measured_percent": -0.9}, {"method": "revPBE+D3's bands alone, averaged over about 0.1 eV", "program": "our DFT code", "values": {"Sommerfeld coefficient": 0.912}, "minus_measured": {"Sommerfeld coefficient": -0.438}, "volume_above_measured_percent": -7.3, "vCPU_hours": 0.0078, "longest_run": "Our DFT code, revPBE+D3 relaxation (1 atom, 18×18×18 k-mesh, 4 steps): 2 s on 4 vCPUs (AMD EPYC)"}, {"method": "rVV10's bands alone, averaged over about 0.1 eV", "program": "VASP 6.6.1", "values": {"Sommerfeld coefficient": 0.938}, "minus_measured": {"Sommerfeld coefficient": -0.412}, "volume_above_measured_percent": -1.4}, {"method": "vdW-DF-cx's bands alone, averaged over about 0.1 eV", "program": "VASP 6.6.1", "values": {"Sommerfeld coefficient": 0.919}, "minus_measured": {"Sommerfeld coefficient": -0.431}, "volume_above_measured_percent": -1.6}, {"method": "vdW-DF2's bands alone, averaged over about 0.1 eV", "program": "VASP 6.6.1", "values": {"Sommerfeld coefficient": 0.966}, "minus_measured": {"Sommerfeld coefficient": -0.384}, "volume_above_measured_percent": 2.6}, {"method": "vdW-DF3-opt2's bands alone, averaged over about 0.1 eV", "program": "VASP 6.6.1", "values": {"Sommerfeld coefficient": 0.927}, "minus_measured": {"Sommerfeld coefficient": -0.423}, "volume_above_measured_percent": -1.3}], "meta-GGAs": [{"method": "LAK's bands alone, averaged over about 0.1 eV", "program": "VASP 6.6.1", "values": {"Sommerfeld coefficient": 0.854}, "minus_measured": {"Sommerfeld coefficient": -0.496}, "volume_above_measured_percent": -4.9}, {"method": "MS2's bands alone, averaged over about 0.1 eV", "program": "VASP 6.6.1", "values": {"Sommerfeld coefficient": 0.951}, "minus_measured": {"Sommerfeld coefficient": -0.399}, "volume_above_measured_percent": -2.7}, {"method": "OFR2's bands alone, averaged over about 0.1 eV", "program": "VASP 6.6.1", "values": {"Sommerfeld coefficient": 0.94}, "minus_measured": {"Sommerfeld coefficient": -0.41}, "volume_above_measured_percent": -4.3}, {"method": "revTPSS's bands alone, averaged over about 0.1 eV", "program": "VASP 6.6.1", "values": {"Sommerfeld coefficient": 0.959}, "minus_measured": {"Sommerfeld coefficient": -0.391}, "volume_above_measured_percent": -3.2}, {"method": "r²SCAN's bands alone, averaged over about 0.1 eV", "program": "our DFT code", "values": {"Sommerfeld coefficient": 0.877}, "minus_measured": {"Sommerfeld coefficient": -0.473}, "volume_above_measured_percent": -4.2, "vCPU_hours": 0.01, "longest_run": "Our DFT code, r²SCAN relaxation (1 atom, 23×23×23 k-mesh, 4 steps): 4 s on 4 vCPUs (Intel Xeon)"}, {"method": "r²SCAN's bands alone, averaged over about 0.1 eV", "program": "VASP 6.6.1", "values": {"Sommerfeld coefficient": 0.891}, "minus_measured": {"Sommerfeld coefficient": -0.459}, "volume_above_measured_percent": -4.6}, {"method": "r²SCAN+D3's bands alone, averaged over about 0.1 eV", "program": "our DFT code", "values": {"Sommerfeld coefficient": 0.861}, "minus_measured": {"Sommerfeld coefficient": -0.489}, "volume_above_measured_percent": -6.0, "vCPU_hours": 0.0089, "longest_run": "Our DFT code, r²SCAN+D3 relaxation (1 atom, 24×24×24 k-mesh, 4 steps): 3 s on 4 vCPUs (AMD EPYC)"}, {"method": "r²SCAN+D4's bands alone, averaged over about 0.1 eV", "program": "our DFT code", "values": {"Sommerfeld coefficient": 0.867}, "minus_measured": {"Sommerfeld coefficient": -0.483}, "volume_above_measured_percent": -5.4, "vCPU_hours": 0.0089, "longest_run": "Our DFT code, r²SCAN+D4 relaxation (1 atom, 18×18×18 k-mesh, 4 steps): 3 s on 4 vCPUs (AMD EPYC)"}, {"method": "r²SCAN+rVV10's bands alone, averaged over about 0.1 eV", "program": "our DFT code", "values": {"Sommerfeld coefficient": 0.875}, "minus_measured": {"Sommerfeld coefficient": -0.475}, "volume_above_measured_percent": -4.5, "vCPU_hours": 0.012, "longest_run": "Our DFT code, r²SCAN+rVV10 relaxation (1 atom, 23×23×23 k-mesh, 4 steps): 4 s on 4 vCPUs (AMD EPYC)"}, {"method": "SCAN's bands alone, averaged over about 0.1 eV", "program": "VASP 6.6.1", "values": {"Sommerfeld coefficient": 0.946}, "minus_measured": {"Sommerfeld coefficient": -0.404}, "volume_above_measured_percent": -3.4}]}}